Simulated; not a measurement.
{"formula": "Bi4Ge3O12", "space_group": "I-43d", "property": "permittivity and refractive index", "units": {}, "notes": ["A static permittivity can change greatly with temperature where a phonon is soft.", "An index that is measured with visible or near-infrared light lies above its long-wavelength limit, and the more so the nearer the light is to the gap.", "The starting structure is a measured one from the Crystallography Open Database, with 38 atoms in the primitive cell.", "A method without structure_from relaxed the crystal itself. Its time sums all of its runs on this crystal, with any search of magnetic orders. A method with structure_from starts from that ground state, whose runs its time leaves out, and so does one with relaxed_again_from, which then relaxes the crystal by its own method. Runs on elements and free atoms, which many crystals share, are mostly left out too. Machines differ, so like runs' times can differ severalfold. K-points are counted before symmetry."], "notes_on_several_methods": [{"methods": ["B3LYP", "HSE06", "HSE06+D3", "HSEsol", "PBE0", "r²SCAN0", "r²SCANh"], "note": "The force constants come from a coarser k-mesh than usual, and are corrected by the change that r²SCAN shows between the two."}], "measured": [{"quantity": "static permittivity", "value": 16.4, "conditions": "at room temperature, by dielectric measurements at varied frequency, on a single crystal", "source": "Sirdeshmukh and Reddy, Bulletin of Materials Science, 1980"}, {"quantity": "electronic permittivity", "value": 4.33, "conditions": "at room temperature, by infrared reflectivity, on a single crystal", "source": "Pylypets et al., arXiv:2410.20983, 2024"}, {"quantity": "refractive index", "value": 2.109, "conditions": "for light of 589 nm", "source": "quoted by Fernandez et al., Scientific Reports, 2020"}], "calculated": {"the local density approximation": [{"method": "LDA", "program": "our DFT code", "structure_from": "LDA", "calculation": "the dielectric response", "qualified_as": {"refractive index": "of the electrons alone, at long wavelengths; not at the measured wavelength"}, "values": {"static permittivity": 16.2, "electronic permittivity": 4.7, "refractive index": 2.17}, "minus_measured": {"static permittivity": -0.2, "electronic permittivity": 0.37}, "vCPU_hours": 1.4, "longest_run": "Our DFT code, LDA DFPT Γ-point phonons, permittivity and Born charges with their ground state (38 atoms, 3×3×3 k-mesh, 4×4×4 k-mesh for the field's response in a reduced basis): 5.1 min on 16 vCPUs (AMD EPYC)"}], "GGAs": [{"method": "BLYP", "program": "our DFT code", "structure_from": "BLYP", "calculation": "the dielectric response", "qualified_as": {"refractive index": "of the electrons alone, at long wavelengths; not at the measured wavelength"}, "values": {"static permittivity": 16.2, "electronic permittivity": 4.41, "refractive index": 2.1}, "minus_measured": {"static permittivity": -0.2, "electronic permittivity": 0.08}, "vCPU_hours": 1.4, "longest_run": "Our DFT code, BLYP DFPT Γ-point phonons, permittivity and Born charges with their ground state (38 atoms, 3×3×3 k-mesh): 5.4 min on 16 vCPUs (AMD EPYC)"}, {"method": "PBE", "program": "our DFT code", "structure_from": "PBE", "calculation": "the dielectric response", "qualified_as": {"refractive index": "of the electrons alone, at long wavelengths; not at the measured wavelength"}, "values": {"static permittivity": 16.5, "electronic permittivity": 4.53, "refractive index": 2.13}, "minus_measured": {"static permittivity": 0.1, "electronic permittivity": 0.2}, "vCPU_hours": 1.6, "longest_run": "Our DFT code, PBE DFPT Γ-point phonons, permittivity and Born charges with their ground state (38 atoms, 3×3×3 k-mesh): 5.8 min on 16 vCPUs (AMD EPYC)"}, {"method": "PBEsol", "program": "our DFT code", "structure_from": "PBEsol", "calculation": "the dielectric response", "qualified_as": {"refractive index": "of the electrons alone, at long wavelengths; not at the measured wavelength"}, "values": {"static permittivity": 16.6, "electronic permittivity": 4.68, "refractive index": 2.16}, "minus_measured": {"static permittivity": 0.2, "electronic permittivity": 0.35}, "vCPU_hours": 1.6, "longest_run": "Our DFT code, PBEsol DFPT Γ-point phonons, permittivity and Born charges with their ground state (38 atoms, 3×3×3 k-mesh, 4×4×4 k-mesh for the field's response in a reduced basis): 6.1 min on 16 vCPUs (AMD EPYC)"}, {"method": "revPBE", "program": "our DFT code", "structure_from": "revPBE", "calculation": "the dielectric response", "qualified_as": {"refractive index": "of the electrons alone, at long wavelengths; not at the measured wavelength"}, "values": {"static permittivity": 16.1, "electronic permittivity": 4.4, "refractive index": 2.1}, "minus_measured": {"static permittivity": -0.3, "electronic permittivity": 0.07}, "vCPU_hours": 1.8, "longest_run": "Our DFT code, revPBE DFPT Γ-point phonons, permittivity and Born charges with their ground state (38 atoms, 3×3×3 k-mesh): 6.6 min on 16 vCPUs (AMD EPYC)"}, {"method": "RPBE", "program": "our DFT code", "structure_from": "RPBE", "calculation": "the dielectric response", "qualified_as": {"refractive index": "of the electrons alone, at long wavelengths; not at the measured wavelength"}, "values": {"static permittivity": 15.8, "electronic permittivity": 4.35, "refractive index": 2.09}, "minus_measured": {"static permittivity": -0.6, "electronic permittivity": 0.02}, "vCPU_hours": 1.7, "longest_run": "Our DFT code, RPBE DFPT Γ-point phonons, permittivity and Born charges with their ground state (38 atoms, 3×3×3 k-mesh): 6.5 min on 16 vCPUs (AMD EPYC)"}], "GGAs with dispersion forces": [{"method": "PBE+D3", "program": "our DFT code", "structure_from": "PBE+D3", "calculation": "the dielectric response", "qualified_as": {"refractive index": "of the electrons alone, at long wavelengths; not at the measured wavelength"}, "values": {"static permittivity": 17.0, "electronic permittivity": 4.65, "refractive index": 2.16}, "minus_measured": {"static permittivity": 0.6, "electronic permittivity": 0.32}, "vCPU_hours": 1.5, "longest_run": "Our DFT code, PBE+D3 DFPT Γ-point phonons, permittivity and Born charges with their ground state (38 atoms, 3×3×3 k-mesh, 4×4×4 k-mesh for the field's response in a reduced basis): 5.6 min on 16 vCPUs (AMD EPYC)"}, {"method": "revPBE+D3", "program": "our DFT code", "structure_from": "revPBE+D3", "calculation": "the dielectric response", "qualified_as": {"refractive index": "of the electrons alone, at long wavelengths; not at the measured wavelength"}, "values": {"static permittivity": 17.3, "electronic permittivity": 4.65, "refractive index": 2.16}, "minus_measured": {"static permittivity": 0.9, "electronic permittivity": 0.32}, "vCPU_hours": 2.3, "longest_run": "Our DFT code, revPBE+D3 DFPT Γ-point phonons, permittivity and Born charges with their ground state (38 atoms, 3×3×3 k-mesh, 4×4×4 k-mesh for the field's response in a reduced basis): 8.8 min on 16 vCPUs (Intel Xeon)"}], "meta-GGAs": [{"method": "r²SCAN", "program": "VASP 6.6.1", "structure_from": "r²SCAN", "calculation": "the dielectric response", "qualified_as": {"refractive index": "of the electrons alone, at long wavelengths; not at the measured wavelength"}, "notes": ["VASP calculated the response to a field from finite fields, and the vibrations at Γ from displacements in r²SCAN, for the crystal as our DFT code relaxed it."], "values": {"static permittivity": 15.4, "electronic permittivity": 4.18, "refractive index": 2.05}, "minus_measured": {"static permittivity": -1.0, "electronic permittivity": -0.15}}, {"method": "r²SCAN", "program": "our DFT code", "structure_from": "r²SCAN", "calculation": "the dielectric response", "qualified_as": {"refractive index": "of the electrons alone, at long wavelengths; not at the measured wavelength"}, "values": {"static permittivity": 15.5, "electronic permittivity": 4.2, "refractive index": 2.05}, "minus_measured": {"static permittivity": -0.9, "electronic permittivity": -0.13}, "vCPU_hours": 3.2, "longest_run": "Our DFT code, r²SCAN DFPT Γ-point phonons, permittivity and Born charges with their ground state (38 atoms, 3×3×3 k-mesh): 12 min on 16 vCPUs (Intel Xeon)"}, {"method": "r²SCAN", "program": "our DFT code", "structure_from": "r²SCAN+rVV10", "calculation": "the dielectric response", "qualified_as": {"refractive index": "of the electrons alone, at long wavelengths; not at the measured wavelength"}, "values": {"electronic permittivity": 4.26, "refractive index": 2.06}, "minus_measured": {"electronic permittivity": -0.07}, "vCPU_hours": 2.1, "longest_run": "Our DFT code, r²SCAN+rVV10 finite-difference Γ-point phonons with their ground state (38 atoms, 3×3×3 k-mesh): 6.1 min on 16 vCPUs (AMD EPYC)", "time_is_shared_with": ["r²SCAN+rVV10"]}, {"method": "r²SCAN", "program": "our DFT code", "structure_from": "r²SCAN+D4", "calculation": "the dielectric response", "qualified_as": {"refractive index": "of the electrons alone, at long wavelengths; not at the measured wavelength"}, "values": {"electronic permittivity": 4.23, "refractive index": 2.06}, "minus_measured": {"electronic permittivity": -0.1}, "vCPU_hours": 1.1, "longest_run": "Our DFT code, r²SCAN+D4 finite-difference Γ-point phonons with their ground state (38 atoms, 3×3×3 k-mesh): 2.6 min on 16 vCPUs (AMD EPYC)", "time_is_shared_with": ["r²SCAN+D4"]}, {"method": "r²SCAN+D3", "program": "our DFT code", "structure_from": "r²SCAN+D3", "calculation": "the dielectric response", "qualified_as": {"refractive index": "of the electrons alone, at long wavelengths; not at the measured wavelength"}, "values": {"static permittivity": 15.6, "electronic permittivity": 4.24, "refractive index": 2.06}, "minus_measured": {"static permittivity": -0.8, "electronic permittivity": -0.09}, "vCPU_hours": 1.8, "longest_run": "Our DFT code, r²SCAN+D3 DFPT Γ-point phonons, permittivity and Born charges with their ground state (38 atoms, 3×3×3 k-mesh): 6.9 min on 16 vCPUs (AMD EPYC)"}, {"method": "r²SCAN+D4", "program": "our DFT code", "structure_from": "r²SCAN+D4", "calculation": "the dielectric response", "values": {"static permittivity": 15.6}, "minus_measured": {"static permittivity": -0.8}, "vCPU_hours": 1.1, "longest_run": "Our DFT code, r²SCAN+D4 finite-difference Γ-point phonons with their ground state (38 atoms, 3×3×3 k-mesh): 2.6 min on 16 vCPUs (AMD EPYC)", "time_is_shared_with": ["r²SCAN"]}, {"method": "r²SCAN+rVV10", "program": "our DFT code", "structure_from": "r²SCAN+rVV10", "calculation": "the dielectric response", "values": {"static permittivity": 15.7}, "minus_measured": {"static permittivity": -0.7}, "vCPU_hours": 2.1, "longest_run": "Our DFT code, r²SCAN+rVV10 finite-difference Γ-point phonons with their ground state (38 atoms, 3×3×3 k-mesh): 6.1 min on 16 vCPUs (AMD EPYC)", "time_is_shared_with": ["r²SCAN"]}], "hybrid functionals": [{"method": "B3LYP", "program": "our DFT code", "structure_from": "B3LYP", "calculation": "the dielectric response", "qualified_as": {"refractive index": "of the electrons alone, at long wavelengths; not at the measured wavelength"}, "values": {"static permittivity": 14.1, "electronic permittivity": 3.85, "refractive index": 1.96}, "minus_measured": {"static permittivity": -2.3, "electronic permittivity": -0.48}, "vCPU_hours": 15, "longest_run": "Our DFT code, B3LYP DFPT Γ-point phonons with their ground state (38 atoms, 2×2×2 k-mesh): 18 min on 32 vCPUs (AMD EPYC)"}, {"method": "HSE06", "program": "our DFT code", "structure_from": "HSE06", "calculation": "the dielectric response", "qualified_as": {"refractive index": "of the electrons alone, at long wavelengths; not at the measured wavelength"}, "values": {"static permittivity": 14.1, "electronic permittivity": 3.87, "refractive index": 1.97}, "minus_measured": {"static permittivity": -2.3, "electronic permittivity": -0.46}, "vCPU_hours": 13, "longest_run": "Our DFT code, HSE06 DFPT Γ-point phonons with their ground state (38 atoms, 2×2×2 k-mesh): 16 min on 32 vCPUs (AMD EPYC)"}, {"method": "HSE06+D3", "program": "our DFT code", "structure_from": "HSE06+D3", "calculation": "the dielectric response", "qualified_as": {"refractive index": "of the electrons alone, at long wavelengths; not at the measured wavelength"}, "values": {"static permittivity": 14.7, "electronic permittivity": 3.98, "refractive index": 1.99}, "minus_measured": {"static permittivity": -1.7, "electronic permittivity": -0.35}, "vCPU_hours": 13, "longest_run": "Our DFT code, HSE06+D3 DFPT Γ-point phonons with their ground state (38 atoms, 2×2×2 k-mesh): 16 min on 32 vCPUs (AMD EPYC)"}, {"method": "HSEsol", "program": "our DFT code", "structure_from": "HSEsol", "calculation": "the dielectric response", "qualified_as": {"refractive index": "of the electrons alone, at long wavelengths; not at the measured wavelength"}, "values": {"static permittivity": 14.4, "electronic permittivity": 3.97, "refractive index": 1.99}, "minus_measured": {"static permittivity": -2.0, "electronic permittivity": -0.36}, "vCPU_hours": 9.9, "longest_run": "Our DFT code, HSEsol DFPT Γ-point phonons with their ground state (38 atoms, 2×2×2 k-mesh): 11 min on 32 vCPUs (AMD EPYC)"}, {"method": "PBE0", "program": "our DFT code", "structure_from": "PBE0", "calculation": "the dielectric response", "qualified_as": {"refractive index": "of the electrons alone, at long wavelengths; not at the measured wavelength"}, "values": {"static permittivity": 14.1, "electronic permittivity": 3.86, "refractive index": 1.96}, "minus_measured": {"static permittivity": -2.3, "electronic permittivity": -0.47}, "vCPU_hours": 18, "longest_run": "Our DFT code, PBE0 DFPT Γ-point phonons with their ground state (38 atoms, 2×2×2 k-mesh): 26 min on 32 vCPUs (Intel Xeon)"}, {"method": "r²SCAN with independent particles and HSE06's gap", "program": "our DFT code", "structure_from": "r²SCAN", "calculation": "an absorption spectrum", "values": {"electronic permittivity": 4.05}, "minus_measured": {"electronic permittivity": -0.28}, "vCPU_hours": 1.1, "longest_run": "Our DFT code, r²SCAN single point with independent-particle optics (38 atoms, 3×3×3 k-mesh, 121 empty bands): 9.1 min on 4 vCPUs (Intel Xeon)", "time_is_shared_with": ["r²SCAN with independent particles and HSE06's gap, at 589 nm", "r²SCAN with independent particles and HSE06's gap, at long wavelengths"]}, {"method": "r²SCAN with independent particles and HSE06's gap, at 589 nm", "program": "our DFT code", "structure_from": "r²SCAN", "calculation": "an absorption spectrum", "values": {"refractive index": 2.06}, "minus_measured": {"refractive index": -0.05}, "vCPU_hours": 1.1, "longest_run": "Our DFT code, r²SCAN single point with independent-particle optics (38 atoms, 3×3×3 k-mesh, 121 empty bands): 9.1 min on 4 vCPUs (Intel Xeon)", "time_is_shared_with": ["r²SCAN with independent particles and HSE06's gap", "r²SCAN with independent particles and HSE06's gap, at long wavelengths"]}, {"method": "r²SCAN with independent particles and HSE06's gap, at long wavelengths", "program": "our DFT code", "structure_from": "r²SCAN", "calculation": "an absorption spectrum", "qualified_as": {"refractive index": "not at the measured wavelength"}, "values": {"refractive index": 2.01}, "vCPU_hours": 1.1, "longest_run": "Our DFT code, r²SCAN single point with independent-particle optics (38 atoms, 3×3×3 k-mesh, 121 empty bands): 9.1 min on 4 vCPUs (Intel Xeon)", "time_is_shared_with": ["r²SCAN with independent particles and HSE06's gap", "r²SCAN with independent particles and HSE06's gap, at 589 nm"]}, {"method": "r²SCAN0", "program": "our DFT code", "structure_from": "r²SCAN0", "calculation": "the dielectric response", "qualified_as": {"refractive index": "of the electrons alone, at long wavelengths; not at the measured wavelength"}, "values": {"static permittivity": 13.8, "electronic permittivity": 3.74, "refractive index": 1.93}, "minus_measured": {"static permittivity": -2.6, "electronic permittivity": -0.59}, "vCPU_hours": 16, "longest_run": "Our DFT code, r²SCAN0 DFPT Γ-point phonons with their ground state (38 atoms, 2×2×2 k-mesh): 21 min on 32 vCPUs (Intel Xeon)"}, {"method": "r²SCANh", "program": "our DFT code", "structure_from": "r²SCANh", "calculation": "the dielectric response", "qualified_as": {"refractive index": "of the electrons alone, at long wavelengths; not at the measured wavelength"}, "values": {"static permittivity": 14.7, "electronic permittivity": 3.97, "refractive index": 1.99}, "minus_measured": {"static permittivity": -1.7, "electronic permittivity": -0.36}, "vCPU_hours": 14, "longest_run": "Our DFT code, r²SCANh DFPT Γ-point phonons with their ground state (38 atoms, 2×2×2 k-mesh): 18 min on 32 vCPUs (AMD EPYC)"}]}}